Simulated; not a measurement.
{"formula": "Y3Fe5O12", "space_group": "Ia-3d", "property": "thermal conductivity of the lattice", "units": {"thermal conductivity of the lattice": "W/(m K)"}, "notes": ["Defects scatter too, so a real sample's value tends to lie below a perfect crystal's.", "The starting structure is a measured one from the Crystallography Open Database, with 80 atoms in the primitive cell.", "Each ground state has the lowest of a few collinear magnetic orders, which needn't be the real crystal's.", "A method without structure_from relaxed the crystal itself. Its time sums all of its runs on this crystal, with any search of magnetic orders. A method with structure_from starts from that ground state, whose runs its time leaves out, and so does one with relaxed_again_from, which then relaxes the crystal by its own method. Runs on elements and free atoms, which many crystals share, are mostly left out too. Machines differ, so like runs' times can differ severalfold. K-points are counted before symmetry."], "measured": [{"quantity": "thermal conductivity of the lattice", "value": 7.4, "source": "quoted by Santonocito et al., Scientific Reports, 2024"}], "calculated": {"other methods": [{"method": "Slack's formula on r²SCAN's elastic constants, at 300 K", "program": "dft", "structure_from": "r²SCAN", "calculation": "Christoffel's equation for sound", "magnetic_order_of_its_ground_state": "ferrimagnetic", "notes": ["This is Slack's formula, with a Grüneisen parameter that is only guessed from Poisson's ratio. No scattering of phonons was calculated, and it is often over twofold off."], "values": {"thermal conductivity of the lattice": 2.52}, "minus_measured": {"thermal conductivity of the lattice": -4.88}, "vCPU_hours": 4.8, "longest_run": "r²SCAN relaxation in a fixed cell for the elastic constants (80 atoms, 3×3×3 k-mesh, spin-polarised, 7 steps): 8.6 min on 16 vCPUs (AMD EPYC)"}]}}